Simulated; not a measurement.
{"formula": "La2S3", "space_group": "Pnma", "property": "formation and cohesive energy", "units": {"formation energy": "eV per atom", "cohesive energy": "eV per atom"}, "notes": ["A measured enthalpy of formation is usually for about 298 K, and from the elements in their standard states. It includes zero-point motion and the heat that the compound and its elements take up from 0 K, which a calculated formation energy leaves out.", "The measured volume is a single paper's, mostly at room temperature, and other papers' can differ from it by 1 or 2%.", "The starting structure is a measured one from the Crystallography Open Database, with 20 atoms in the primitive cell.", "A method without structure_from relaxed the crystal itself. Its time sums all of its runs on this crystal, with any search of magnetic orders. A method with structure_from starts from that ground state, whose runs its time leaves out, and so does one with relaxed_again_from, which then relaxes the crystal by its own method. Runs on elements and free atoms, which many crystals share, are mostly left out too. Machines differ, so like runs' times can differ severalfold. K-points are counted before symmetry."], "measured": [{"quantity": "enthalpy of formation", "value": -2.454, "conditions": "taken here to be of the form with space group Pnma", "source": "quoted by Tiwari et al., arXiv:2101.04767, 2021"}, {"quantity": "cohesive energy", "value": 5.96, "conditions": "as an enthalpy, which we made from the first enthalpy of formation above and the elements' measured enthalpies of atomisation at 298 K", "source": "for the elements, Li, A Compendium of Geochemistry, 2000, Table I-2, mostly from the NBS tables of 1982; Cox et al., CODATA Key Values for Thermodynamics, 1989", "remark": "Vibrations, and the free atoms' spin–orbit coupling, usually put such a value below the cohesive energy that is calculated without them, most of all with light or with heavy elements."}], "calculated": {"the local density approximation": [{"method": "LDA", "program": "our DFT code", "notes": ["Its PAW files were made for PBE, and in tests two programs' LDA formation energies typically differed by 0.01 eV per atom, and by 0.02 in oxides."], "values": {"formation energy": -2.278}, "minus_measured": {"formation energy": 0.176}, "volume_above_measured_percent": -8.6, "vCPU_hours": 0.3, "longest_run": "Our DFT code, LDA single point (20 atoms, 80 k-points): 63 s on 4 vCPUs (AMD EPYC)"}], "GGAs": [{"method": "BLYP", "program": "our DFT code", "values": {"formation energy": -2.279}, "minus_measured": {"formation energy": 0.175}, "volume_above_measured_percent": 3.7, "vCPU_hours": 0.2, "longest_run": "Our DFT code, BLYP single point (20 atoms, 16 k-points, spin-polarised): 45 s on 4 vCPUs (AMD EPYC)"}, {"method": "PBE", "program": "our DFT code", "values": {"formation energy": -2.207}, "minus_measured": {"formation energy": 0.247}, "volume_above_measured_percent": -2.2, "vCPU_hours": 0.24, "longest_run": "Our DFT code, PBE single point (20 atoms, 16 k-points, spin-polarised): 45 s on 4 vCPUs (AMD EPYC)"}, {"method": "PBEsol", "program": "our DFT code", "values": {"formation energy": -2.239}, "minus_measured": {"formation energy": 0.215}, "volume_above_measured_percent": -6.5, "vCPU_hours": 0.31, "longest_run": "Our DFT code, PBEsol single point (20 atoms, 16 k-points, spin-polarised): 45 s on 4 vCPUs (AMD EPYC)"}, {"method": "revPBE", "program": "our DFT code", "values": {"formation energy": -2.138}, "minus_measured": {"formation energy": 0.316}, "volume_above_measured_percent": 0.0, "vCPU_hours": 0.2, "longest_run": "Our DFT code, revPBE single point (20 atoms, 16 k-points, spin-polarised): 45 s on 4 vCPUs (AMD EPYC)"}, {"method": "RPBE", "program": "our DFT code", "values": {"formation energy": -2.129}, "minus_measured": {"formation energy": 0.325}, "volume_above_measured_percent": 0.8, "vCPU_hours": 0.22, "longest_run": "Our DFT code, RPBE relaxation (20 atoms, 16 k-points, 6 steps): 61 s on 4 vCPUs (AMD EPYC)"}], "GGAs with dispersion forces": [{"method": "BEEF-vdW", "program": "VASP 6.6.1", "values": {"formation energy": -2.261}, "minus_measured": {"formation energy": 0.193}, "volume_above_measured_percent": -0.9}, {"method": "optB86b-vdW", "program": "VASP 6.6.1", "values": {"formation energy": -2.325}, "minus_measured": {"formation energy": 0.129}, "volume_above_measured_percent": -4.4}, {"method": "optB88-vdW", "program": "VASP 6.6.1", "values": {"formation energy": -2.377}, "minus_measured": {"formation energy": 0.077}, "volume_above_measured_percent": -2.7}, {"method": "PBE+D3", "program": "our DFT code", "values": {"formation energy": -2.299}, "minus_measured": {"formation energy": 0.155}, "volume_above_measured_percent": -5.6, "vCPU_hours": 0.3, "longest_run": "Our DFT code, PBE+D3 single point (20 atoms, 16 k-points, spin-polarised): 46 s on 4 vCPUs (AMD EPYC)"}, {"method": "rev-vdW-DF2", "program": "VASP 6.6.1", "values": {"formation energy": -2.321}, "minus_measured": {"formation energy": 0.133}, "volume_above_measured_percent": -4.2}, {"method": "revPBE+D3", "program": "our DFT code", "values": {"formation energy": -2.337}, "minus_measured": {"formation energy": 0.117}, "volume_above_measured_percent": -6.7, "vCPU_hours": 0.2, "longest_run": "Our DFT code, revPBE+D3 single point (20 atoms, 16 k-points, spin-polarised): 43 s on 4 vCPUs (AMD EPYC)"}, {"method": "rVV10", "program": "VASP 6.6.1", "values": {"formation energy": -2.306}, "minus_measured": {"formation energy": 0.148}, "volume_above_measured_percent": -0.5}, {"method": "vdW-DF-cx", "program": "VASP 6.6.1", "values": {"formation energy": -2.308}, "minus_measured": {"formation energy": 0.146}, "volume_above_measured_percent": -5.8}, {"method": "vdW-DF2", "program": "VASP 6.6.1", "values": {"formation energy": -2.413}, "minus_measured": {"formation energy": 0.041}, "volume_above_measured_percent": 5.2}, {"method": "vdW-DF3-opt2", "program": "VASP 6.6.1", "values": {"formation energy": -2.325}, "minus_measured": {"formation energy": 0.129}, "volume_above_measured_percent": -4.7}], "meta-GGAs": [{"method": "LAK", "program": "VASP 6.6.1", "values": {"formation energy": -2.498}, "minus_measured": {"formation energy": -0.044}, "volume_above_measured_percent": 1.7, "notes_on_the_results": {"notes": ["Its formation energy is from double hcp La (space group P6_3/mmc, antiferromagnetic in LAK, unlike the real metal) and orthorhombic S₈ (space group Fddd)."]}}, {"method": "MS2", "program": "VASP 6.6.1", "values": {"formation energy": -2.365}, "minus_measured": {"formation energy": 0.089}, "volume_above_measured_percent": -3.6}, {"method": "revTPSS", "program": "VASP 6.6.1", "notes": ["In our tests this functional took one or more elements, which it isn't run on, to energies that seem too low by over 0.1 eV per atom. A compound could do the same."], "values": {"formation energy": -2.294}, "minus_measured": {"formation energy": 0.16}, "volume_above_measured_percent": -3.2}, {"method": "r²SCAN", "program": "our DFT code", "values": {"formation energy": -2.517, "cohesive energy": 5.86}, "minus_measured": {"formation energy": -0.063, "cohesive energy": -0.1}, "volume_above_measured_percent": -2.0, "vCPU_hours": 0.17, "longest_run": "Our DFT code, r²SCAN single point (20 atoms, 16 k-points, spin-polarised): 58 s on 4 vCPUs (AMD EPYC)"}, {"method": "r²SCAN", "program": "VASP 6.6.1", "values": {"formation energy": -2.523, "cohesive energy": 5.85}, "minus_measured": {"formation energy": -0.069, "cohesive energy": -0.11}, "volume_above_measured_percent": -2.1}, {"method": "r²SCAN+D3", "program": "our DFT code", "values": {"formation energy": -2.551}, "minus_measured": {"formation energy": -0.097}, "volume_above_measured_percent": -3.5, "vCPU_hours": 0.27, "longest_run": "Our DFT code, r²SCAN+D3 single point (20 atoms, 16 k-points, spin-polarised): 62 s on 4 vCPUs (AMD EPYC)"}, {"method": "r²SCAN+D4", "program": "our DFT code", "values": {"formation energy": -2.547}, "minus_measured": {"formation energy": -0.093}, "volume_above_measured_percent": -3.0, "vCPU_hours": 0.28, "longest_run": "Our DFT code, r²SCAN+D4 relaxation (20 atoms, 16 k-points, 5 steps): 65 s on 4 vCPUs (AMD EPYC)"}, {"method": "r²SCAN+rVV10", "program": "our DFT code", "values": {"formation energy": -2.538, "cohesive energy": 6.08}, "minus_measured": {"formation energy": -0.084, "cohesive energy": 0.12}, "volume_above_measured_percent": -3.2, "vCPU_hours": 0.24, "longest_run": "Our DFT code, r²SCAN+rVV10 single point (20 atoms, 16 k-points, spin-polarised): 59 s on 4 vCPUs (AMD EPYC)"}, {"method": "SCAN", "program": "VASP 6.6.1", "values": {"formation energy": -2.526}, "minus_measured": {"formation energy": -0.072}, "volume_above_measured_percent": -2.4}], "hybrid functionals": [{"method": "B3LYP", "program": "our DFT code", "values": {"formation energy": -2.506}, "minus_measured": {"formation energy": -0.052}, "volume_above_measured_percent": 1.8, "vCPU_hours": 0.91, "longest_run": "Our DFT code, B3LYP relaxation (20 atoms, 18 k-points, 6 steps): 70 s on 16 vCPUs (AMD EPYC)"}, {"method": "HSE06", "program": "our DFT code", "values": {"formation energy": -2.437}, "minus_measured": {"formation energy": 0.017}, "volume_above_measured_percent": -3.0, "vCPU_hours": 0.73, "longest_run": "Our DFT code, HSE06 relaxation (20 atoms, 18 k-points, 5 steps): 70 s on 16 vCPUs (AMD EPYC)"}, {"method": "HSE06+D3", "program": "our DFT code", "values": {"formation energy": -2.547}, "minus_measured": {"formation energy": -0.093}, "volume_above_measured_percent": -7.4, "vCPU_hours": 0.87, "longest_run": "Our DFT code, HSE06+D3 relaxation (20 atoms, 18 k-points, 6 steps): 63 s on 16 vCPUs (AMD EPYC)"}, {"method": "HSEsol", "program": "our DFT code", "values": {"formation energy": -2.471}, "minus_measured": {"formation energy": -0.017}, "volume_above_measured_percent": -5.7, "vCPU_hours": 3.0, "longest_run": "Our DFT code, HSEsol relaxation (20 atoms, 18 k-points, 7 steps): 7.4 min on 16 vCPUs (AMD EPYC)"}, {"method": "PBE0", "program": "our DFT code", "values": {"formation energy": -2.474}, "minus_measured": {"formation energy": -0.02}, "volume_above_measured_percent": -3.0, "vCPU_hours": 0.98, "longest_run": "Our DFT code, PBE0 relaxation (20 atoms, 18 k-points, 4 steps): 60 s on 16 vCPUs (AMD EPYC)"}, {"method": "r²SCAN0", "program": "our DFT code", "values": {"formation energy": -2.67}, "minus_measured": {"formation energy": -0.216}, "volume_above_measured_percent": -2.4, "vCPU_hours": 1.2, "longest_run": "Our DFT code, r²SCAN0 relaxation (20 atoms, 18 k-points, 4 steps): 85 s on 16 vCPUs (Intel Xeon)"}, {"method": "r²SCANh", "program": "our DFT code", "values": {"formation energy": -2.58}, "minus_measured": {"formation energy": -0.126}, "volume_above_measured_percent": -2.1, "vCPU_hours": 0.64, "longest_run": "Our DFT code, r²SCAN single point (20 atoms, 16 k-points, spin-polarised): 58 s on 4 vCPUs (AMD EPYC)"}]}, "without_a_value": [{"methods": ["AM05 in VASP"], "why": "It ran, and gave no value of this that we count. Its report says: Elemental S couldn't be calculated in AM05, so there is no formation energy."}, {"methods": ["OFR2 in VASP"], "why": "Our set-up doesn't run it."}]}